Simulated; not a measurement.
{"formula": "SnSe2", "space_group": "P-3m1", "property": "cell", "units": {"volume": "Å³ per atom", "a": "Å", "c": "Å"}, "notes": ["The measured volume is a single paper's, mostly at room temperature, and other papers' can differ from it by 1 or 2%.", "A calculated cell leaves out zero-point and thermal expansion, unless its method names them.", "The starting structure is a measured one from the Crystallography Open Database, with 3 atoms in the primitive cell.", "A method without structure_from relaxed the crystal itself. Its time sums all of its runs on this crystal, with any search of magnetic orders. A method with structure_from starts from that ground state, whose runs its time leaves out, and so does one with relaxed_again_from, which then relaxes the crystal by its own method. Runs on elements and free atoms, which many crystals share, are mostly left out too. Machines differ, so like runs' times can differ severalfold. K-points are counted before symmetry."], "caution": "Some of these results are doubtful; see the notes after them.", "measured": [{"quantity": "volume", "value": 25.73, "conditions": "at an unlisted temperature", "source": "Liu and Chang, Journal of Alloys and Compounds, 1992; COD 1548807"}, {"quantity": "a", "value": 3.811, "conditions": "at an unlisted temperature", "source": "Liu and Chang, Journal of Alloys and Compounds, 1992; COD 1548807"}, {"quantity": "c", "value": 6.136, "conditions": "at an unlisted temperature", "source": "Liu and Chang, Journal of Alloys and Compounds, 1992; COD 1548807"}], "calculated": {"learned potentials": [{"method": "MACE-MPA-0 (a learned potential that was trained on PBE), at its own relaxed structure and not DFT's", "program": "UPET 0.3.1; MACE 0.3.16; ASE 3.30", "calculation": "a look by learned potentials", "notes": ["If its parts are held together only weakly, the volume can be far off, since the energy then changes little with the gaps between them and no potential has dispersion."], "values": {"volume": 28.63}, "minus_measured": {"volume": 2.9}, "vCPU_hours": 0.25, "longest_run": "The learned potentials MACE-MPA-0, PET-MAD, PET-OMat and PET-OMATPES, relaxation in each (12 atoms): 41 s on 4 vCPUs (AMD EPYC)", "time_is_shared_with": ["PET-MAD", "PET-OMATPES"]}, {"method": "PET-MAD (a learned potential that was trained on r²SCAN), at its own relaxed structure and not DFT's", "program": "UPET 0.3.1; MACE 0.3.16; ASE 3.30", "calculation": "a look by learned potentials", "notes": ["If its parts are held together only weakly, the volume can be far off, since the energy then changes little with the gaps between them and no potential has dispersion."], "values": {"volume": 27.05}, "minus_measured": {"volume": 1.32}, "vCPU_hours": 0.25, "longest_run": "The learned potentials MACE-MPA-0, PET-MAD, PET-OMat and PET-OMATPES, relaxation in each (12 atoms): 41 s on 4 vCPUs (AMD EPYC)", "time_is_shared_with": ["PET-OMATPES", "MACE-MPA-0"]}, {"method": "PET-OMATPES (a learned potential that was trained on r²SCAN), at its own relaxed structure and not DFT's", "program": "UPET 0.3.1; MACE 0.3.16; ASE 3.30", "calculation": "a look by learned potentials", "notes": ["If its parts are held together only weakly, the volume can be far off, since the energy then changes little with the gaps between them and no potential has dispersion."], "values": {"volume": 27.79}, "minus_measured": {"volume": 2.06}, "vCPU_hours": 0.25, "longest_run": "The learned potentials MACE-MPA-0, PET-MAD, PET-OMat and PET-OMATPES, relaxation in each (12 atoms): 41 s on 4 vCPUs (AMD EPYC)", "time_is_shared_with": ["PET-MAD", "MACE-MPA-0"]}], "the local density approximation": [{"method": "LDA", "program": "our DFT code", "values": {"volume": 24.56, "a": 3.801, "c": 5.889}, "minus_measured": {"volume": -1.17, "a": -0.01, "c": -0.247}, "volume_above_measured_percent": -4.5, "vCPU_hours": 0.042, "longest_run": "Our DFT code, LDA relaxation (3 atoms, 700 k-points, 6 steps): 8 s on 4 vCPUs (AMD EPYC)"}], "GGAs": [{"method": "AM05", "program": "VASP 6.6.1", "caution": "Some of these results are doubtful; see the notes after them.", "values": {"volume": 48.01}, "minus_measured": {"volume": 22.28}, "volume_above_measured_percent": 86.6}, {"method": "BLYP", "program": "our DFT code", "caution": "Some of these results are doubtful; see the notes after them.", "values": {"volume": 52.6}, "minus_measured": {"volume": 26.87}, "volume_above_measured_percent": 104.4, "vCPU_hours": 0.057, "longest_run": "Our DFT code, BLYP relaxation, unconverged (3 atoms, 288 k-points, 30 steps): 28 s on 4 vCPUs (AMD EPYC)"}, {"method": "PBE", "program": "VASP 6.6.1", "values": {"volume": 30.37, "a": 3.872, "c": 7.015}, "minus_measured": {"volume": 4.64, "a": 0.061, "c": 0.879}, "volume_above_measured_percent": 18.0}, {"method": "PBE", "program": "our DFT code", "values": {"volume": 30.35, "a": 3.871, "c": 7.015}, "minus_measured": {"volume": 4.62, "a": 0.06, "c": 0.879}, "volume_above_measured_percent": 18.0, "vCPU_hours": 0.042, "longest_run": "Our DFT code, PBE relaxation (3 atoms, 288 k-points, 9 steps): 7 s on 4 vCPUs (AMD EPYC)"}, {"method": "PBEsol", "program": "our DFT code", "values": {"volume": 25.91, "a": 3.817, "c": 6.159}, "minus_measured": {"volume": 0.18, "a": 0.006, "c": 0.023}, "volume_above_measured_percent": 0.7, "vCPU_hours": 0.029, "longest_run": "Our DFT code, PBEsol relaxation (3 atoms, 288 k-points, 8 steps): 6 s on 4 vCPUs (AMD EPYC)"}, {"method": "PBEsol", "program": "VASP 6.6.1", "values": {"volume": 25.89, "a": 3.819, "c": 6.149}, "minus_measured": {"volume": 0.16, "a": 0.008, "c": 0.013}, "volume_above_measured_percent": 0.7}, {"method": "revPBE", "program": "our DFT code", "caution": "Some of these results are doubtful; see the notes after them.", "values": {"volume": 40.38, "a": 3.901, "c": 9.191}, "minus_measured": {"volume": 14.65, "a": 0.09, "c": 3.055}, "volume_above_measured_percent": 57.0, "vCPU_hours": 0.042, "longest_run": "Our DFT code, revPBE relaxation (3 atoms, 288 k-points, 16 steps): 12 s on 4 vCPUs (AMD EPYC)"}, {"method": "RPBE", "program": "our DFT code", "caution": "Some of these results are doubtful; see the notes after them.", "values": {"volume": 36.91, "a": 3.912, "c": 8.354}, "minus_measured": {"volume": 11.18, "a": 0.101, "c": 2.218}, "volume_above_measured_percent": 43.5, "vCPU_hours": 0.04, "longest_run": "Our DFT code, RPBE relaxation (3 atoms, 288 k-points, 12 steps): 9 s on 4 vCPUs (AMD EPYC)"}], "GGAs with dispersion forces": [{"method": "BEEF-vdW", "program": "VASP 6.6.1", "values": {"volume": 29.72, "a": 3.902, "c": 6.76}, "minus_measured": {"volume": 3.99, "a": 0.091, "c": 0.624}, "volume_above_measured_percent": 15.5}, {"method": "optB86b-vdW", "program": "VASP 6.6.1", "values": {"volume": 26.23, "a": 3.857, "c": 6.106}, "minus_measured": {"volume": 0.5, "a": 0.046, "c": -0.03}, "volume_above_measured_percent": 2.0}, {"method": "optB88-vdW", "program": "VASP 6.6.1", "values": {"volume": 26.82, "a": 3.891, "c": 6.136}, "minus_measured": {"volume": 1.09, "a": 0.08, "c": 0.0}, "volume_above_measured_percent": 4.2}, {"method": "PBE+D3", "program": "our DFT code", "values": {"volume": 25.58, "a": 3.84, "c": 6.01}, "minus_measured": {"volume": -0.15, "a": 0.029, "c": -0.126}, "volume_above_measured_percent": -0.6, "vCPU_hours": 0.033, "longest_run": "Our DFT code, PBE+D3 relaxation (3 atoms, 600 k-points, 4 steps): 6 s on 4 vCPUs (AMD EPYC)"}, {"method": "rev-vdW-DF2", "program": "VASP 6.6.1", "values": {"volume": 26.27, "a": 3.864, "c": 6.094}, "minus_measured": {"volume": 0.54, "a": 0.053, "c": -0.042}, "volume_above_measured_percent": 2.1}, {"method": "revPBE+D3", "program": "our DFT code", "values": {"volume": 24.74, "a": 3.825, "c": 5.859}, "minus_measured": {"volume": -0.99, "a": 0.014, "c": -0.277}, "volume_above_measured_percent": -3.8, "vCPU_hours": 0.037, "longest_run": "Our DFT code, revPBE+D3 relaxation (3 atoms, 700 k-points, 6 steps): 8 s on 4 vCPUs (AMD EPYC)"}, {"method": "rVV10", "program": "VASP 6.6.1", "values": {"volume": 27.12, "a": 3.938, "c": 6.059}, "minus_measured": {"volume": 1.39, "a": 0.127, "c": -0.077}, "volume_above_measured_percent": 5.4}, {"method": "vdW-DF-cx", "program": "VASP 6.6.1", "values": {"volume": 25.69, "a": 3.835, "c": 6.051}, "minus_measured": {"volume": -0.04, "a": 0.024, "c": -0.085}, "volume_above_measured_percent": -0.2}, {"method": "vdW-DF2", "program": "VASP 6.6.1", "values": {"volume": 29.83, "a": 4.044, "c": 6.317}, "minus_measured": {"volume": 4.1, "a": 0.233, "c": 0.181}, "volume_above_measured_percent": 15.9}, {"method": "vdW-DF3-opt2", "program": "VASP 6.6.1", "values": {"volume": 26.0, "a": 3.859, "c": 6.047}, "minus_measured": {"volume": 0.27, "a": 0.048, "c": -0.089}, "volume_above_measured_percent": 1.0}], "meta-GGAs": [{"method": "LAK", "program": "VASP 6.6.1", "values": {"volume": 28.42, "a": 3.905, "c": 6.456}, "minus_measured": {"volume": 2.69, "a": 0.094, "c": 0.32}, "volume_above_measured_percent": 10.5}, {"method": "MS2", "program": "VASP 6.6.1", "values": {"volume": 28.16, "a": 3.841, "c": 6.61}, "minus_measured": {"volume": 2.43, "a": 0.03, "c": 0.474}, "volume_above_measured_percent": 9.5}, {"method": "OFR2", "program": "VASP 6.6.1", "values": {"volume": 26.42, "a": 3.817, "c": 6.283}, "minus_measured": {"volume": 0.69, "a": 0.006, "c": 0.147}, "volume_above_measured_percent": 2.7}, {"method": "r²SCAN", "program": "our DFT code", "values": {"volume": 27.79, "a": 3.84, "c": 6.528}, "minus_measured": {"volume": 2.06, "a": 0.029, "c": 0.392}, "volume_above_measured_percent": 8.0, "vCPU_hours": 0.037, "longest_run": "Our DFT code, r²SCAN relaxation (3 atoms, 576 k-points, 5 steps): 7 s on 4 vCPUs (AMD EPYC)"}, {"method": "r²SCAN", "program": "VASP 6.6.1", "values": {"volume": 27.8, "a": 3.841, "c": 6.527}, "minus_measured": {"volume": 2.07, "a": 0.03, "c": 0.391}, "volume_above_measured_percent": 8.1}, {"method": "r²SCAN", "program": "ABINIT 10.8.3", "values": {"volume": 27.72, "a": 3.84, "c": 6.513}, "minus_measured": {"volume": 1.99, "a": 0.029, "c": 0.377}, "volume_above_measured_percent": 7.8}, {"method": "r²SCAN+D3", "program": "our DFT code", "values": {"volume": 26.29, "a": 3.824, "c": 6.227}, "minus_measured": {"volume": 0.56, "a": 0.013, "c": 0.091}, "volume_above_measured_percent": 2.2, "vCPU_hours": 0.037, "longest_run": "Our DFT code, r²SCAN+D3 single point with band energies (3 atoms, 320 k-points, bands at 192 k-points): 7 s on 4 vCPUs (AMD EPYC)"}, {"method": "r²SCAN+D4", "program": "our DFT code", "values": {"volume": 26.59, "a": 3.829, "c": 6.284}, "minus_measured": {"volume": 0.86, "a": 0.018, "c": 0.148}, "volume_above_measured_percent": 3.4, "vCPU_hours": 0.036, "longest_run": "Our DFT code, r²SCAN+D4 relaxation (3 atoms, 144 k-points, 7 steps): 6 s on 4 vCPUs (AMD EPYC)"}, {"method": "r²SCAN+rVV10", "program": "our DFT code", "values": {"volume": 26.33, "a": 3.825, "c": 6.232}, "minus_measured": {"volume": 0.6, "a": 0.014, "c": 0.096}, "volume_above_measured_percent": 2.3, "vCPU_hours": 0.04, "longest_run": "Our DFT code, r²SCAN+rVV10 relaxation (3 atoms, 576 k-points, 4 steps): 9 s on 4 vCPUs (Intel Xeon Platinum 8488C)"}, {"method": "SCAN", "program": "VASP 6.6.1", "values": {"volume": 27.32, "a": 3.836, "c": 6.432}, "minus_measured": {"volume": 1.59, "a": 0.025, "c": 0.296}, "volume_above_measured_percent": 6.2}], "hybrid functionals": [{"method": "B3LYP", "program": "our DFT code", "caution": "Some of these results are doubtful; see the notes after them.", "values": {"volume": 47.88}, "minus_measured": {"volume": 22.15}, "volume_above_measured_percent": 86.1, "vCPU_hours": 0.43, "longest_run": "Our DFT code, B3LYP relaxation (3 atoms, 75 k-points, 23 steps): 45 s on 16 vCPUs (AMD EPYC)"}, {"method": "HSE06", "program": "our DFT code", "values": {"volume": 29.29, "a": 3.825, "c": 6.935}, "minus_measured": {"volume": 3.56, "a": 0.014, "c": 0.799}, "volume_above_measured_percent": 13.9, "vCPU_hours": 0.3, "longest_run": "Our DFT code, HSE06 relaxation (3 atoms, 75 k-points, 8 steps): 21 s on 16 vCPUs (Intel Xeon)"}, {"method": "HSE06", "program": "VASP 6.6.1", "values": {"volume": 29.9, "a": 3.825, "c": 7.081}, "minus_measured": {"volume": 4.17, "a": 0.014, "c": 0.945}, "volume_above_measured_percent": 16.2}, {"method": "HSE06+D3", "program": "our DFT code", "values": {"volume": 24.65, "a": 3.784, "c": 5.962}, "minus_measured": {"volume": -1.08, "a": -0.027, "c": -0.174}, "volume_above_measured_percent": -4.2, "vCPU_hours": 0.18, "longest_run": "Our DFT code, HSE06+D3 relaxation (3 atoms, 144 k-points, 7 steps): 18 s on 16 vCPUs (AMD EPYC)"}, {"method": "HSEsol", "program": "our DFT code", "values": {"volume": 26.41, "a": 3.791, "c": 6.365}, "minus_measured": {"volume": 0.68, "a": -0.02, "c": 0.229}, "volume_above_measured_percent": 2.6, "vCPU_hours": 0.33, "longest_run": "Our DFT code, HSEsol relaxation (3 atoms, 75 k-points, 8 steps): 40 s on 16 vCPUs (AMD EPYC)"}, {"method": "PBE0", "program": "our DFT code", "values": {"volume": 29.35, "a": 3.823, "c": 6.958}, "minus_measured": {"volume": 3.62, "a": 0.012, "c": 0.822}, "volume_above_measured_percent": 14.1, "vCPU_hours": 0.46, "longest_run": "Our DFT code, PBE0 relaxation (3 atoms, 75 k-points, 9 steps): 52 s on 16 vCPUs (Intel Xeon)"}, {"method": "r²SCAN0", "program": "our DFT code", "values": {"volume": 27.51, "a": 3.81, "c": 6.567}, "minus_measured": {"volume": 1.78, "a": -0.001, "c": 0.431}, "volume_above_measured_percent": 6.9, "vCPU_hours": 0.23, "longest_run": "Our DFT code, r²SCAN0 relaxation (3 atoms, 75 k-points, 8 steps): 17 s on 16 vCPUs (AMD EPYC)"}, {"method": "r²SCANh", "program": "our DFT code", "values": {"volume": 27.69, "a": 3.827, "c": 6.547}, "minus_measured": {"volume": 1.96, "a": 0.016, "c": 0.411}, "volume_above_measured_percent": 7.6, "vCPU_hours": 0.21, "longest_run": "Our DFT code, r²SCANh single point with band energies (3 atoms, 196 k-points, bands at 3 k-points): 13 s on 16 vCPUs (AMD EPYC)"}]}, "without_a_value": [{"methods": ["revTPSS in VASP"], "why": "Our set-up doesn't run it."}, {"methods": ["r²SCAN-L in VASP"], "why": "Our set-up doesn't run it."}], "notes_on_the_results": {"notes_on_several_methods": [{"methods": ["AM05", "BLYP", "revPBE", "RPBE", "B3LYP"], "note": "Its relaxation moved far from the starting structure, so its bonding may differ from the real crystal's."}, {"methods": ["AM05", "BLYP", "revPBE", "RPBE", "B3LYP"], "note": "Its layers, chains or molecules are all but unbound in this functional, so its volume probably depends on where the relaxation stopped."}]}}